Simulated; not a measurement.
{"formula": "C", "space_group": "Fd-3m", "property": "cell", "units": {"volume": "Å³ per atom", "a": "Å"}, "notes": ["The measured volume is a single paper's, mostly at room temperature, and other papers' can differ from it by 1 or 2%.", "A calculated cell leaves out zero-point and thermal expansion, unless its method names them.", "The starting structure is a measured one from the Crystallography Open Database, with 2 atoms in the primitive cell.", "A method without structure_from relaxed the crystal itself. Its time sums all of its runs on this crystal, with any search of magnetic orders. A method with structure_from starts from that ground state, whose runs its time leaves out, and so does one with relaxed_again_from, which then relaxes the crystal by its own method. Runs on elements and free atoms, which many crystals share, are mostly left out too. Machines differ, so like runs' times can differ severalfold. K-points are counted before symmetry."], "measured": [{"quantity": "volume", "value": 5.67, "conditions": "at 293 K", "source": "Houben et al., Journal of Applied Crystallography, 2023; COD 2300702"}, {"quantity": "a", "value": 3.567, "conditions": "at 293 K", "source": "Houben et al., Journal of Applied Crystallography, 2023; COD 2300702"}], "calculated": {"the local density approximation": [{"method": "LDA", "program": "our DFT code", "values": {"volume": 5.51, "a": 3.532}, "minus_measured": {"volume": -0.16, "a": -0.035}, "volume_above_measured_percent": -2.9, "vCPU_hours": 0.0044, "longest_run": "Our DFT code, LDA single point (2 atoms, 9×9×9 k-mesh, spin-polarised): 1 s on 4 vCPUs (Intel Xeon)"}], "GGAs": [{"method": "AM05", "program": "VASP 6.6.1", "values": {"volume": 5.6, "a": 3.551}, "minus_measured": {"volume": -0.07, "a": -0.016}, "volume_above_measured_percent": -1.4}, {"method": "BLYP", "program": "our DFT code", "values": {"volume": 5.82, "a": 3.597}, "minus_measured": {"volume": 0.15, "a": 0.03}, "volume_above_measured_percent": 2.6, "vCPU_hours": 0.0078, "longest_run": "Our DFT code, BLYP single point (2 atoms, 9×9×9 k-mesh, spin-polarised): 2 s on 4 vCPUs (Intel Xeon)"}, {"method": "PBE", "program": "VASP 6.6.1", "values": {"volume": 5.69, "a": 3.571}, "minus_measured": {"volume": 0.02, "a": 0.004}, "volume_above_measured_percent": 0.4}, {"method": "PBE", "program": "our DFT code", "values": {"volume": 5.7, "a": 3.572}, "minus_measured": {"volume": 0.03, "a": 0.005}, "volume_above_measured_percent": 0.4, "vCPU_hours": 0.0067, "longest_run": "Our DFT code, PBE relaxation (2 atoms, 9×9×9 k-mesh, 5 steps): 2 s on 4 vCPUs (Intel Xeon)"}, {"method": "PBEsol", "program": "our DFT code", "values": {"volume": 5.61, "a": 3.554}, "minus_measured": {"volume": -0.06, "a": -0.013}, "volume_above_measured_percent": -1.1, "vCPU_hours": 0.0067, "longest_run": "Our DFT code, PBEsol single point with band energies (2 atoms, 9×9×9 k-mesh, bands at 146 k-points): 2 s on 4 vCPUs (Intel Xeon)"}, {"method": "PBEsol", "program": "VASP 6.6.1", "values": {"volume": 5.61, "a": 3.554}, "minus_measured": {"volume": -0.06, "a": -0.013}, "volume_above_measured_percent": -1.1}, {"method": "revPBE", "program": "our DFT code", "values": {"volume": 5.76, "a": 3.584}, "minus_measured": {"volume": 0.09, "a": 0.017}, "volume_above_measured_percent": 1.5, "vCPU_hours": 0.012, "longest_run": "Our DFT code, revPBE relaxation (2 atoms, 9×9×9 k-mesh, 5 steps): 6 s on 4 vCPUs (Intel Xeon)"}, {"method": "RPBE", "program": "our DFT code", "values": {"volume": 5.78, "a": 3.589}, "minus_measured": {"volume": 0.11, "a": 0.022}, "volume_above_measured_percent": 1.8, "vCPU_hours": 0.0078, "longest_run": "Our DFT code, RPBE single point (2 atoms, 9×9×9 k-mesh, spin-polarised): 2 s on 4 vCPUs (Intel Xeon)"}, {"method": "PBEsol, at 300 K with vibrations, on the crystal relaxed again in that", "program": "Our DFT code; the learned potential PET-OMAD; the learned potential PET-MAD; the learned potential PET-OMat", "relaxed_again_from": "r²SCAN", "calculation": "quasi-harmonic phonons", "notes": ["Learned potentials only chose its wavevectors and screened its stability."], "values": {"volume": 5.68}, "details": {"volume": "and 5.61 without them"}, "minus_measured": {"volume": 0.01}, "vCPU_hours": 0.28, "longest_run": "Our DFT code, PBEsol single point (8 atoms, 216 k-points): 14 s on 4 vCPUs (Intel Xeon)"}], "GGAs with dispersion forces": [{"method": "BEEF-vdW", "program": "VASP 6.6.1", "values": {"volume": 5.69, "a": 3.57}, "minus_measured": {"volume": 0.02, "a": 0.003}, "volume_above_measured_percent": 0.2}, {"method": "optB86b-vdW", "program": "VASP 6.6.1", "values": {"volume": 5.68, "a": 3.568}, "minus_measured": {"volume": 0.01, "a": 0.001}, "volume_above_measured_percent": 0.1}, {"method": "optB88-vdW", "program": "VASP 6.6.1", "values": {"volume": 5.7, "a": 3.573}, "minus_measured": {"volume": 0.03, "a": 0.006}, "volume_above_measured_percent": 0.5}, {"method": "PBE+D3", "program": "our DFT code", "values": {"volume": 5.63, "a": 3.557}, "minus_measured": {"volume": -0.04, "a": -0.01}, "volume_above_measured_percent": -0.8, "vCPU_hours": 0.0078, "longest_run": "Our DFT code, PBE+D3 relaxation (2 atoms, 9×9×9 k-mesh, 4 steps): 2 s on 4 vCPUs (Intel Xeon)"}, {"method": "rev-vdW-DF2", "program": "VASP 6.6.1", "values": {"volume": 5.67, "a": 3.566}, "minus_measured": {"volume": 0.0, "a": -0.001}, "volume_above_measured_percent": -0.1}, {"method": "revPBE+D3", "program": "our DFT code", "values": {"volume": 5.61, "a": 3.554}, "minus_measured": {"volume": -0.06, "a": -0.013}, "volume_above_measured_percent": -1.1, "vCPU_hours": 0.0067, "longest_run": "Our DFT code, revPBE+D3 single point (2 atoms, 15×15×15 k-mesh): 2 s on 4 vCPUs (Intel Xeon)"}, {"method": "rVV10", "program": "VASP 6.6.1", "values": {"volume": 5.74, "a": 3.581}, "minus_measured": {"volume": 0.07, "a": 0.014}, "volume_above_measured_percent": 1.2}, {"method": "vdW-DF-cx", "program": "VASP 6.6.1", "values": {"volume": 5.66, "a": 3.565}, "minus_measured": {"volume": -0.01, "a": -0.002}, "volume_above_measured_percent": -0.1}, {"method": "vdW-DF2", "program": "VASP 6.6.1", "values": {"volume": 5.85, "a": 3.604}, "minus_measured": {"volume": 0.18, "a": 0.037}, "volume_above_measured_percent": 3.2}, {"method": "vdW-DF3-opt2", "program": "VASP 6.6.1", "values": {"volume": 5.65, "a": 3.563}, "minus_measured": {"volume": -0.02, "a": -0.004}, "volume_above_measured_percent": -0.3}], "meta-GGAs": [{"method": "LAK", "program": "VASP 6.6.1", "values": {"volume": 5.7, "a": 3.573}, "minus_measured": {"volume": 0.03, "a": 0.006}, "volume_above_measured_percent": 0.5}, {"method": "MS2", "program": "VASP 6.6.1", "values": {"volume": 5.6, "a": 3.551}, "minus_measured": {"volume": -0.07, "a": -0.016}, "volume_above_measured_percent": -1.4}, {"method": "OFR2", "program": "VASP 6.6.1", "values": {"volume": 5.71, "a": 3.574}, "minus_measured": {"volume": 0.04, "a": 0.007}, "volume_above_measured_percent": 0.6}, {"method": "revTPSS", "program": "VASP 6.6.1", "values": {"volume": 5.64, "a": 3.561}, "minus_measured": {"volume": -0.03, "a": -0.006}, "volume_above_measured_percent": -0.5}, {"method": "r²SCAN", "program": "our DFT code", "values": {"volume": 5.64, "a": 3.56}, "minus_measured": {"volume": -0.03, "a": -0.007}, "volume_above_measured_percent": -0.6, "vCPU_hours": 0.0078, "longest_run": "Our DFT code, r²SCAN single point with band energies (2 atoms, 9×9×9 k-mesh, bands at 8 k-points): 3 s on 4 vCPUs (Intel Xeon)"}, {"method": "r²SCAN", "program": "VASP 6.6.1", "values": {"volume": 5.63, "a": 3.559}, "minus_measured": {"volume": -0.04, "a": -0.008}, "volume_above_measured_percent": -0.7}, {"method": "r²SCAN", "program": "ABINIT 10.8.3", "values": {"volume": 5.63, "a": 3.559}, "minus_measured": {"volume": -0.04, "a": -0.008}, "volume_above_measured_percent": -0.7}, {"method": "r²SCAN+D3", "program": "our DFT code", "values": {"volume": 5.61, "a": 3.553}, "minus_measured": {"volume": -0.06, "a": -0.014}, "volume_above_measured_percent": -1.1, "vCPU_hours": 0.0078}, {"method": "r²SCAN+D4", "program": "our DFT code", "values": {"volume": 5.61, "a": 3.555}, "minus_measured": {"volume": -0.06, "a": -0.012}, "volume_above_measured_percent": -1.0, "vCPU_hours": 0.0067, "longest_run": "Our DFT code, r²SCAN+D4 relaxation (2 atoms, 9×9×9 k-mesh, 4 steps): 2 s on 4 vCPUs (Intel Xeon)"}, {"method": "r²SCAN+rVV10", "program": "our DFT code", "values": {"volume": 5.63, "a": 3.558}, "minus_measured": {"volume": -0.04, "a": -0.009}, "volume_above_measured_percent": -0.8, "vCPU_hours": 0.014, "longest_run": "Our DFT code, r²SCAN+rVV10 single point with band energies (2 atoms, 9×9×9 k-mesh, bands at 146 k-points): 5 s on 4 vCPUs (Intel Xeon)"}, {"method": "r²SCAN-L", "program": "VASP 6.6.1", "values": {"volume": 5.66, "a": 3.564}, "minus_measured": {"volume": -0.01, "a": -0.003}, "volume_above_measured_percent": -0.2}, {"method": "SCAN", "program": "VASP 6.6.1", "values": {"volume": 5.6, "a": 3.552}, "minus_measured": {"volume": -0.07, "a": -0.015}, "volume_above_measured_percent": -1.3}, {"method": "r²SCAN, at 300 K with vibrations", "program": "Our DFT code; the learned potential PET-OMAD; the learned potential PET-MAD; the learned potential PET-OMat", "structure_from": "r²SCAN", "calculation": "quasi-harmonic phonons", "notes": ["Learned potentials only chose its wavevectors and screened its stability."], "values": {"volume": 5.71}, "details": {"volume": "and 5.64 without them"}, "minus_measured": {"volume": 0.04}, "vCPU_hours": 0.35, "longest_run": "Our DFT code, r²SCAN single point (8 atoms, 216 k-points): 25 s on 4 vCPUs (Intel Xeon)"}], "hybrid functionals": [{"method": "B3LYP", "program": "our DFT code", "values": {"volume": 5.68, "a": 3.568}, "minus_measured": {"volume": 0.01, "a": 0.001}, "volume_above_measured_percent": 0.1, "vCPU_hours": 0.026, "longest_run": "Our DFT code, B3LYP relaxation (2 atoms, 6×6×6 k-mesh, 4 steps): 2 s on 16 vCPUs (Intel Xeon)"}, {"method": "HSE06", "program": "our DFT code", "values": {"volume": 5.57, "a": 3.546}, "minus_measured": {"volume": -0.1, "a": -0.021}, "volume_above_measured_percent": -1.8, "vCPU_hours": 0.076, "longest_run": "Our DFT code, HSE06 relaxation (2 atoms, 6×6×6 k-mesh, 4 steps): 10 s on 16 vCPUs (Intel Xeon)"}, {"method": "HSE06", "program": "VASP 6.6.1", "values": {"volume": 5.57, "a": 3.545}, "minus_measured": {"volume": -0.1, "a": -0.022}, "volume_above_measured_percent": -1.9}, {"method": "HSE06+D3", "program": "our DFT code", "values": {"volume": 5.51, "a": 3.533}, "minus_measured": {"volume": -0.16, "a": -0.034}, "volume_above_measured_percent": -2.8, "vCPU_hours": 0.078, "longest_run": "Our DFT code, HSE06+D3 relaxation (2 atoms, 6×6×6 k-mesh, 5 steps): 9 s on 16 vCPUs (Intel Xeon)"}, {"method": "HSEsol", "program": "our DFT code", "values": {"volume": 5.52, "a": 3.535}, "minus_measured": {"volume": -0.15, "a": -0.032}, "volume_above_measured_percent": -2.7, "vCPU_hours": 0.23, "longest_run": "Our DFT code, HSEsol relaxation (2 atoms, 6×6×6 k-mesh, 5 steps): 49 s on 16 vCPUs (Intel Xeon)"}, {"method": "PBE0", "program": "our DFT code", "values": {"volume": 5.57, "a": 3.545}, "minus_measured": {"volume": -0.1, "a": -0.022}, "volume_above_measured_percent": -1.8, "vCPU_hours": 0.03, "longest_run": "Our DFT code, PBE0 relaxation (2 atoms, 6×6×6 k-mesh, 4 steps): 3 s on 16 vCPUs (Intel Xeon)"}, {"method": "r²SCAN0", "program": "our DFT code", "values": {"volume": 5.55, "a": 3.54}, "minus_measured": {"volume": -0.12, "a": -0.027}, "volume_above_measured_percent": -2.3, "vCPU_hours": 0.07, "longest_run": "Our DFT code, r²SCAN0 relaxation (2 atoms, 6×6×6 k-mesh, 4 steps): 12 s on 16 vCPUs (Intel Xeon)"}, {"method": "r²SCANh", "program": "our DFT code", "values": {"volume": 5.6, "a": 3.552}, "minus_measured": {"volume": -0.07, "a": -0.015}, "volume_above_measured_percent": -1.3, "vCPU_hours": 0.034, "longest_run": "Our DFT code, r²SCANh single point with band energies (2 atoms, 432 k-points, bands at 2 k-points): 4 s on 16 vCPUs (Intel Xeon)"}], "quantum Monte Carlo and coupled clusters": [{"method": "AFQMC", "program": "Our DFT code; VASP 6.6.1", "structure_from": "r²SCAN", "calculation": "AFQMC on the volume", "qualified_as": {"volume": "in a supercell of 8 atoms, carried to the infinite crystal by the RPA"}, "uncertainty_of_the_calculation": {"volume": 0.06}, "notes": ["Our DFT code calculated the energy by auxiliary-field quantum Monte Carlo (AFQMC) at 5.10, 5.64 and 6.23 Å³ per atom, in a supercell of 8 atoms at one k-point, with a basis made from PBEsol's orbitals. VASP carried it to the infinite crystal by the random-phase approximation (RPA) on Hartree–Fock orbitals."], "values": {"volume": 5.63}, "minus_measured": {"volume": -0.04}}]}}